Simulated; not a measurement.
{"formula": "Nb", "space_group": "Im-3m", "property": "cell", "units": {"volume": "Å³ per atom", "a": "Å"}, "notes": ["The measured volume is a single paper's, mostly at room temperature, and other papers' can differ from it by 1 or 2%.", "A calculated cell leaves out zero-point and thermal expansion, unless its method names them.", "The starting structure is a measured one from the Crystallography Open Database, with 1 atom in the primitive cell.", "A method without structure_from relaxed the crystal itself. Its time sums all of its runs on this crystal, with any search of magnetic orders. A method with structure_from starts from that ground state, whose runs its time leaves out, and so does one with relaxed_again_from, which then relaxes the crystal by its own method. Runs on elements and free atoms, which many crystals share, are mostly left out too. Machines differ, so like runs' times can differ severalfold. K-points are counted before symmetry."], "measured": [{"quantity": "volume", "value": 17.97, "conditions": "at an unlisted temperature", "source": "Wyckoff, Crystal Structures, volume 1, 1963; COD 9008546"}, {"quantity": "a", "value": 3.3, "conditions": "at an unlisted temperature", "source": "Wyckoff, Crystal Structures, volume 1, 1963; COD 9008546"}], "calculated": {"the local density approximation": [{"method": "LDA", "program": "our DFT code", "values": {"volume": 17.12, "a": 3.247}, "minus_measured": {"volume": -0.85, "a": -0.053}, "volume_above_measured_percent": -4.7, "vCPU_hours": 0.021, "longest_run": "Our DFT code, LDA relaxation (1 atom, 24×24×24 k-mesh, 4 steps): 4 s on 4 vCPUs (AMD EPYC)"}], "GGAs": [{"method": "AM05", "program": "VASP 6.6.1", "values": {"volume": 17.47, "a": 3.269}, "minus_measured": {"volume": -0.5, "a": -0.031}, "volume_above_measured_percent": -2.8}, {"method": "BLYP", "program": "our DFT code", "values": {"volume": 18.81, "a": 3.351}, "minus_measured": {"volume": 0.84, "a": 0.051}, "volume_above_measured_percent": 4.7, "vCPU_hours": 0.029, "longest_run": "Our DFT code, BLYP single point (1 atom, 15×15×15 k-mesh, spin-polarised, light settings): 5 s on 4 vCPUs (AMD EPYC)"}, {"method": "PBE", "program": "our DFT code", "values": {"volume": 18.12, "a": 3.309}, "minus_measured": {"volume": 0.15, "a": 0.009}, "volume_above_measured_percent": 0.8, "vCPU_hours": 0.019, "longest_run": "Our DFT code, PBE single point (2 atoms, 2,048 k-points, spin-polarised, light settings): 3 s on 4 vCPUs (AMD EPYC)"}, {"method": "PBEsol", "program": "our DFT code", "values": {"volume": 17.5, "a": 3.271}, "minus_measured": {"volume": -0.47, "a": -0.029}, "volume_above_measured_percent": -2.6, "vCPU_hours": 0.017, "longest_run": "Our DFT code, PBEsol single point (2 atoms, 2,048 k-points, spin-polarised, light settings): 3 s on 4 vCPUs (AMD EPYC)"}, {"method": "revPBE", "program": "our DFT code", "values": {"volume": 18.34, "a": 3.323}, "minus_measured": {"volume": 0.37, "a": 0.023}, "volume_above_measured_percent": 2.1, "vCPU_hours": 0.023, "longest_run": "Our DFT code, revPBE single point (1 atom, 15×15×15 k-mesh, spin-polarised, light settings): 4 s on 4 vCPUs (AMD EPYC)"}, {"method": "RPBE", "program": "our DFT code", "values": {"volume": 18.43, "a": 3.328}, "minus_measured": {"volume": 0.46, "a": 0.028}, "volume_above_measured_percent": 2.6, "vCPU_hours": 0.021, "longest_run": "Our DFT code, RPBE single point (2 atoms, 2,048 k-points, spin-polarised, light settings): 6 s on 4 vCPUs (AMD EPYC)"}, {"method": "PBEsol, at 300 K with vibrations, on the crystal relaxed again in that", "program": "Our DFT code; the learned potential PET-OMAD; the learned potential PET-MAD; the learned potential PET-OMat", "relaxed_again_from": "r²SCAN", "calculation": "quasi-harmonic phonons", "notes": ["Learned potentials only chose its wavevectors and screened its stability."], "values": {"volume": 17.63}, "details": {"volume": "and 17.50 without them"}, "minus_measured": {"volume": -0.34}, "vCPU_hours": 0.27, "longest_run": "Our DFT code, PBEsol single point (6 atoms, 288 k-points): 14 s on 4 vCPUs (Intel Xeon)"}], "GGAs with dispersion forces": [{"method": "BEEF-vdW", "program": "VASP 6.6.1", "values": {"volume": 18.23, "a": 3.316}, "minus_measured": {"volume": 0.26, "a": 0.016}, "volume_above_measured_percent": 1.4}, {"method": "optB86b-vdW", "program": "VASP 6.6.1", "values": {"volume": 17.79, "a": 3.289}, "minus_measured": {"volume": -0.18, "a": -0.011}, "volume_above_measured_percent": -1.0}, {"method": "optB88-vdW", "program": "VASP 6.6.1", "values": {"volume": 18.05, "a": 3.305}, "minus_measured": {"volume": 0.08, "a": 0.005}, "volume_above_measured_percent": 0.5}, {"method": "PBE+D3", "program": "our DFT code", "values": {"volume": 17.41, "a": 3.265}, "minus_measured": {"volume": -0.56, "a": -0.035}, "volume_above_measured_percent": -3.1, "vCPU_hours": 0.02, "longest_run": "Our DFT code, PBE+D3 relaxation (1 atom, 17×17×17 k-mesh, 6 steps): 3 s on 4 vCPUs (AMD EPYC)"}, {"method": "rev-vdW-DF2", "program": "VASP 6.6.1", "values": {"volume": 17.83, "a": 3.291}, "minus_measured": {"volume": -0.14, "a": -0.009}, "volume_above_measured_percent": -0.8}, {"method": "revPBE+D3", "program": "our DFT code", "values": {"volume": 17.01, "a": 3.241}, "minus_measured": {"volume": -0.96, "a": -0.059}, "volume_above_measured_percent": -5.3, "vCPU_hours": 0.032, "longest_run": "Our DFT code, revPBE+D3 relaxation (1 atom, 24×24×24 k-mesh, 4 steps): 11 s on 4 vCPUs (AMD EPYC)"}, {"method": "rVV10", "program": "VASP 6.6.1", "values": {"volume": 18.58, "a": 3.337}, "minus_measured": {"volume": 0.61, "a": 0.037}, "volume_above_measured_percent": 3.4}, {"method": "vdW-DF-cx", "program": "VASP 6.6.1", "values": {"volume": 17.59, "a": 3.277}, "minus_measured": {"volume": -0.38, "a": -0.023}, "volume_above_measured_percent": -2.1}, {"method": "vdW-DF2", "program": "VASP 6.6.1", "values": {"volume": 19.29, "a": 3.379}, "minus_measured": {"volume": 1.32, "a": 0.079}, "volume_above_measured_percent": 7.4}, {"method": "vdW-DF3-opt2", "program": "VASP 6.6.1", "values": {"volume": 17.77, "a": 3.288}, "minus_measured": {"volume": -0.2, "a": -0.012}, "volume_above_measured_percent": -1.1}], "meta-GGAs": [{"method": "LAK", "program": "VASP 6.6.1", "values": {"volume": 18.97, "a": 3.36}, "minus_measured": {"volume": 1.0, "a": 0.06}, "volume_above_measured_percent": 5.6}, {"method": "MS2", "program": "VASP 6.6.1", "values": {"volume": 17.8, "a": 3.29}, "minus_measured": {"volume": -0.17, "a": -0.01}, "volume_above_measured_percent": -0.9}, {"method": "OFR2", "program": "VASP 6.6.1", "values": {"volume": 17.85, "a": 3.293}, "minus_measured": {"volume": -0.12, "a": -0.007}, "volume_above_measured_percent": -0.7}, {"method": "revTPSS", "program": "VASP 6.6.1", "values": {"volume": 17.72, "a": 3.285}, "minus_measured": {"volume": -0.25, "a": -0.015}, "volume_above_measured_percent": -1.4}, {"method": "r²SCAN", "program": "our DFT code", "values": {"volume": 18.01, "a": 3.302}, "minus_measured": {"volume": 0.04, "a": 0.002}, "volume_above_measured_percent": 0.2, "vCPU_hours": 0.044, "longest_run": "Our DFT code, r²SCAN single point (2 atoms, 2,048 k-points, spin-polarised, light settings): 11 s on 4 vCPUs (AMD EPYC)"}, {"method": "r²SCAN", "program": "VASP 6.6.1", "values": {"volume": 18.03, "a": 3.304}, "minus_measured": {"volume": 0.06, "a": 0.004}, "volume_above_measured_percent": 0.4}, {"method": "r²SCAN+D3", "program": "our DFT code", "values": {"volume": 17.68, "a": 3.282}, "minus_measured": {"volume": -0.29, "a": -0.018}, "volume_above_measured_percent": -1.6, "vCPU_hours": 0.043, "longest_run": "Our DFT code, r²SCAN+D3 single point (2 atoms, 2,048 k-points, spin-polarised, light settings): 14 s on 4 vCPUs (Intel Xeon)"}, {"method": "r²SCAN+D4", "program": "our DFT code", "values": {"volume": 17.92, "a": 3.297}, "minus_measured": {"volume": -0.05, "a": -0.003}, "volume_above_measured_percent": -0.3, "vCPU_hours": 0.041, "longest_run": "Our DFT code, r²SCAN+D4 single point (2 atoms, 2,048 k-points, spin-polarised, light settings): 8 s on 4 vCPUs (AMD EPYC)"}, {"method": "r²SCAN+rVV10", "program": "our DFT code", "values": {"volume": 17.86, "a": 3.293}, "minus_measured": {"volume": -0.11, "a": -0.007}, "volume_above_measured_percent": -0.6, "vCPU_hours": 0.054, "longest_run": "Our DFT code, r²SCAN+rVV10 single point (2 atoms, 1,458 k-points, spin-polarised, light settings): 12 s on 4 vCPUs (AMD EPYC)"}, {"method": "SCAN", "program": "VASP 6.6.1", "values": {"volume": 17.92, "a": 3.297}, "minus_measured": {"volume": -0.05, "a": -0.003}, "volume_above_measured_percent": -0.3}, {"method": "r²SCAN, at 300 K with vibrations", "program": "Our DFT code; the learned potential PET-OMAD; the learned potential PET-MAD; the learned potential PET-OMat", "structure_from": "r²SCAN", "calculation": "quasi-harmonic phonons", "notes": ["Learned potentials only chose its wavevectors and screened its stability."], "values": {"volume": 18.15}, "details": {"volume": "and 18.01 without them"}, "minus_measured": {"volume": 0.18}, "vCPU_hours": 0.59, "longest_run": "Our DFT code, r²SCAN single point (6 atoms, 288 k-points): 37 s on 4 vCPUs (Intel Xeon)"}], "hybrid functionals": [{"method": "B3LYP", "program": "our DFT code", "values": {"volume": 18.5, "a": 3.332}, "minus_measured": {"volume": 0.53, "a": 0.032}, "volume_above_measured_percent": 3.0, "vCPU_hours": 9.3, "longest_run": "Our DFT code, B3LYP relaxation (1 atom, 14×14×14 k-mesh, spin-polarised, 5 steps): 6.0 min on 16 vCPUs (Intel Xeon)"}, {"method": "HSE06", "program": "our DFT code", "values": {"volume": 17.91, "a": 3.296}, "minus_measured": {"volume": -0.06, "a": -0.004}, "volume_above_measured_percent": -0.3, "vCPU_hours": 0.66, "longest_run": "Our DFT code, HSE06 relaxation (1 atom, 14×14×14 k-mesh, 4 steps): 66 s on 16 vCPUs (AMD EPYC)"}, {"method": "HSE06+D3", "program": "our DFT code", "values": {"volume": 16.92, "a": 3.234}, "minus_measured": {"volume": -1.05, "a": -0.066}, "volume_above_measured_percent": -5.9, "vCPU_hours": 1.1, "longest_run": "Our DFT code, HSE06+D3 single point (1 atom, 14×14×14 k-mesh, spin-polarised): 95 s on 16 vCPUs (AMD EPYC)"}, {"method": "HSEsol", "program": "our DFT code", "values": {"volume": 17.52, "a": 3.272}, "minus_measured": {"volume": -0.45, "a": -0.028}, "volume_above_measured_percent": -2.5, "vCPU_hours": 0.87, "longest_run": "Our DFT code, HSEsol relaxation (1 atom, 14×14×14 k-mesh, 5 steps): 82 s on 16 vCPUs (Intel Xeon)"}, {"method": "PBE0", "program": "our DFT code", "values": {"volume": 17.98, "a": 3.301}, "minus_measured": {"volume": 0.01, "a": 0.001}, "volume_above_measured_percent": 0.1, "vCPU_hours": 1.7, "longest_run": "Our DFT code, PBE0 single point (1 atom, 14×14×14 k-mesh, spin-polarised): 2.7 min on 16 vCPUs (Intel Xeon)"}, {"method": "r²SCAN0", "program": "our DFT code", "values": {"volume": 17.94, "a": 3.299}, "minus_measured": {"volume": -0.03, "a": -0.001}, "volume_above_measured_percent": -0.1, "vCPU_hours": 1.6, "longest_run": "Our DFT code, r²SCAN0 single point (1 atom, 14×14×14 k-mesh, spin-polarised): 2.6 min on 16 vCPUs (Intel Xeon)"}, {"method": "r²SCANh", "program": "our DFT code", "values": {"volume": 18.04, "a": 3.304}, "minus_measured": {"volume": 0.07, "a": 0.004}, "volume_above_measured_percent": 0.4, "vCPU_hours": 6.3, "longest_run": "Our DFT code, r²SCANh single point (1 atom, 17×17×17 k-mesh, spin-polarised): 3.4 min on 16 vCPUs (Intel Xeon)"}]}, "without_a_value": [{"methods": ["AFQMC on the volume, on r²SCAN in our DFT code"], "why": "Our set-up doesn't run it: As it's set up here, AFQMC walks closed shells at one k-point, so it takes only an insulator without moments, and this crystal isn't one."}]}